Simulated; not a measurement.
{"formula": "RbClO3", "space_group": "R3m", "property": "heat capacity and entropy", "units": {"heat capacity": "J/(K·mol of atoms)", "standard entropy": "J/(K·mol of atoms)"}, "notes": ["A measured heat capacity is at constant pressure, and so tends to lie above one at constant volume. It also includes any share of the spins and of the conduction electrons.", "A measured entropy includes any share of the spins and of the conduction electrons, and what expansion adds, which a value at a fixed volume leaves out.", "The starting structure is a measured one from the Crystallography Open Database, with 5 atoms in the primitive cell.", "A method without structure_from relaxed the crystal itself. Its time sums all of its runs on this crystal, with any search of magnetic orders. A method with structure_from starts from that ground state, whose runs its time leaves out, and so does one with relaxed_again_from, which then relaxes the crystal by its own method. Runs on elements and free atoms, which many crystals share, are mostly left out too. Machines differ, so like runs' times can differ severalfold. K-points are counted before symmetry."], "measured": [{"quantity": "heat capacity", "value": 20.64, "conditions": "at 298.15 K", "source": "assessed by Parker et al., Journal of Physical and Chemical Reference Data, 1987"}, {"quantity": "standard entropy", "value": 30.38, "conditions": "at 298.15 K", "source": "assessed by Parker et al., Journal of Physical and Chemical Reference Data, 1987"}], "calculated": {"learned potentials": [{"method": "PET-MAD", "program": "the learned potential PET-MAD", "relaxed_again_from": "r²SCAN", "calculation": "harmonic phonons in a learned potential", "qualified_as": {"heat capacity": "harmonic, at constant volume, on a structure that the potential relaxed and DFT didn't, at 298 K", "standard entropy": "harmonic, on a structure that the potential relaxed and DFT didn't, at 298 K"}, "values": {"heat capacity": 18.8, "standard entropy": 29.2}, "minus_measured": {"heat capacity": -1.8, "standard entropy": -1.2}, "vCPU_hours": 0.031, "longest_run": "phonopy, phonon spectrum and thermal properties from given force constants (5 atoms): 2 s on 4 vCPUs (Intel Xeon)"}, {"method": "PET-OMAD", "program": "the learned potential PET-OMAD", "relaxed_again_from": "r²SCAN", "calculation": "harmonic phonons in a learned potential", "qualified_as": {"heat capacity": "harmonic, at constant volume, on a structure that the potential relaxed and DFT didn't, at 298 K", "standard entropy": "harmonic, on a structure that the potential relaxed and DFT didn't, at 298 K"}, "values": {"heat capacity": 19.0, "standard entropy": 30.9}, "minus_measured": {"heat capacity": -1.6, "standard entropy": 0.5}, "vCPU_hours": 0.026, "longest_run": "phonopy, phonon spectrum and thermal properties from given force constants (5 atoms): 2 s on 4 vCPUs (Intel Xeon)"}, {"method": "PET-OMat", "program": "the learned potential PET-OMat", "relaxed_again_from": "r²SCAN", "calculation": "harmonic phonons in a learned potential", "qualified_as": {"heat capacity": "harmonic, at constant volume, on a structure that the potential relaxed and DFT didn't, at 298 K", "standard entropy": "harmonic, on a structure that the potential relaxed and DFT didn't, at 298 K"}, "values": {"heat capacity": 19.2, "standard entropy": 32.0}, "minus_measured": {"heat capacity": -1.4, "standard entropy": 1.6}, "vCPU_hours": 0.027, "longest_run": "phonopy, phonon spectrum and thermal properties from given force constants (5 atoms): 2 s on 4 vCPUs (Intel Xeon)"}], "GGAs": [{"method": "PBEsol", "program": "dft", "relaxed_again_from": "r²SCAN", "calculation": "harmonic phonons", "qualified_as": {"heat capacity": "harmonic, at constant volume, at 298 K, on the crystal relaxed again in that", "standard entropy": "harmonic, at 298 K, on the crystal relaxed again in that"}, "values": {"heat capacity": 18.9, "standard entropy": 30.6}, "minus_measured": {"heat capacity": -1.7, "standard entropy": 0.2}, "vCPU_hours": 1.4, "longest_run": "PBEsol single point (20 atoms, 32 k-points): 17 s on 4 vCPUs (Intel Xeon)"}], "meta-GGAs": [{"method": "r²SCAN", "program": "dft", "structure_from": "r²SCAN", "calculation": "harmonic phonons", "qualified_as": {"heat capacity": "harmonic, at constant volume, at 298 K", "standard entropy": "harmonic, at 298 K"}, "values": {"heat capacity": 18.7, "standard entropy": 29.1}, "minus_measured": {"heat capacity": -1.9, "standard entropy": -1.3}, "vCPU_hours": 2.0, "longest_run": "r²SCAN single point (20 atoms, 32 k-points): 25 s on 4 vCPUs (Intel Xeon)"}]}}